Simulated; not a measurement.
{"formula": "TbB2", "space_group": "P6/mmm", "property": "cell", "units": {"volume": "Å³ per atom", "a": "Å", "c": "Å"}, "notes": ["The measured volume is a single paper's, mostly at room temperature, and other papers' can differ from it by 1 or 2%.", "A calculated cell leaves out zero-point and thermal expansion, unless its method names them.", "The starting structure is a measured one from the Crystallography Open Database, with 3 atoms in the primitive cell.", "Our PAW files hold the 4f electrons of Tb in the core, as those of a trivalent ion, so its 4f moments and levels are left out unless a method treats that shell by name.", "A method without structure_from relaxed the crystal itself. Its time sums all of its runs on this crystal, with any search of magnetic orders. A method with structure_from starts from that ground state, whose runs its time leaves out, and so does one with relaxed_again_from, which then relaxes the crystal by its own method. Runs on elements and free atoms, which many crystals share, are mostly left out too. Machines differ, so like runs' times can differ severalfold. K-points are counted before symmetry."], "measured": [{"quantity": "volume", "value": 12.2, "conditions": "at an unlisted temperature", "source": "High Temperatures-High Pressures 22, 453, 1990; COD 1510844"}, {"quantity": "a", "value": 3.296, "conditions": "at an unlisted temperature", "source": "High Temperatures-High Pressures 22, 453, 1990; COD 1510844"}, {"quantity": "c", "value": 3.889, "conditions": "at an unlisted temperature", "source": "High Temperatures-High Pressures 22, 453, 1990; COD 1510844"}], "calculated": {"learned potentials": [{"method": "MACE-MPA-0 (a learned potential that was trained on PBE), at its own relaxed structure and not DFT's", "program": "UPET 0.3.1; MACE 0.3.16; ASE 3.30", "calculation": "a look by learned potentials", "values": {"volume": 12.06}, "minus_measured": {"volume": -0.14}, "vCPU_hours": 0.17, "longest_run": "The learned potentials MACE-MPA-0 and PET-OMat, relaxation in each (28 atoms): 30 s on 4 vCPUs (AMD EPYC)", "time_is_shared_with": ["PET-OMat"]}, {"method": "PET-OMat (a learned potential that was trained on PBE), at its own relaxed structure and not DFT's", "program": "UPET 0.3.1; MACE 0.3.16; ASE 3.30", "calculation": "a look by learned potentials", "values": {"volume": 12.29}, "minus_measured": {"volume": 0.09}, "vCPU_hours": 0.17, "longest_run": "The learned potentials MACE-MPA-0 and PET-OMat, relaxation in each (28 atoms): 30 s on 4 vCPUs (AMD EPYC)", "time_is_shared_with": ["MACE-MPA-0"]}], "the local density approximation": [{"method": "LDA", "program": "our DFT code", "values": {"volume": 11.66, "a": 3.242, "c": 3.842}, "minus_measured": {"volume": -0.54, "a": -0.054, "c": -0.047}, "volume_above_measured_percent": -4.4, "vCPU_hours": 0.022, "longest_run": "Our DFT code, LDA relaxation (3 atoms, 6,800 k-points, 5 steps): 9 s on 4 vCPUs (AMD EPYC)"}], "GGAs": [{"method": "AM05", "program": "VASP 6.6.1", "values": {"volume": 11.93, "a": 3.272, "c": 3.86}, "minus_measured": {"volume": -0.27, "a": -0.024, "c": -0.029}, "volume_above_measured_percent": -2.2}, {"method": "BLYP", "program": "our DFT code", "values": {"volume": 12.68, "a": 3.329, "c": 3.964}, "minus_measured": {"volume": 0.48, "a": 0.033, "c": 0.075}, "volume_above_measured_percent": 4.0, "vCPU_hours": 0.021, "longest_run": "Our DFT code, BLYP relaxation (3 atoms, 6,800 k-points, 5 steps): 9 s on 4 vCPUs (AMD EPYC)"}, {"method": "PBE", "program": "VASP 6.6.1", "values": {"volume": 12.29, "a": 3.301, "c": 3.905}, "minus_measured": {"volume": 0.09, "a": 0.005, "c": 0.016}, "volume_above_measured_percent": 0.7}, {"method": "PBE", "program": "our DFT code", "values": {"volume": 12.3, "a": 3.303, "c": 3.905}, "minus_measured": {"volume": 0.1, "a": 0.007, "c": 0.016}, "volume_above_measured_percent": 0.8, "vCPU_hours": 0.021, "longest_run": "Our DFT code, PBE relaxation (3 atoms, 6,800 k-points, 5 steps): 9 s on 4 vCPUs (AMD EPYC)"}, {"method": "PBEsol", "program": "our DFT code", "values": {"volume": 11.97, "a": 3.275, "c": 3.866}, "minus_measured": {"volume": -0.23, "a": -0.021, "c": -0.023}, "volume_above_measured_percent": -1.8, "vCPU_hours": 0.021, "longest_run": "Our DFT code, PBEsol relaxation (3 atoms, 6,800 k-points, 5 steps): 9 s on 4 vCPUs (AMD EPYC)"}, {"method": "PBEsol", "program": "VASP 6.6.1", "values": {"volume": 11.96, "a": 3.274, "c": 3.866}, "minus_measured": {"volume": -0.24, "a": -0.022, "c": -0.023}, "volume_above_measured_percent": -1.9}, {"method": "revPBE", "program": "our DFT code", "values": {"volume": 12.48, "a": 3.321, "c": 3.922}, "minus_measured": {"volume": 0.28, "a": 0.025, "c": 0.033}, "volume_above_measured_percent": 2.4, "vCPU_hours": 0.021, "longest_run": "Our DFT code, revPBE relaxation (3 atoms, 6,800 k-points, 5 steps): 9 s on 4 vCPUs (AMD EPYC)"}, {"method": "RPBE", "program": "our DFT code", "values": {"volume": 12.55, "a": 3.327, "c": 3.928}, "minus_measured": {"volume": 0.35, "a": 0.031, "c": 0.039}, "volume_above_measured_percent": 2.9, "vCPU_hours": 0.021, "longest_run": "Our DFT code, RPBE relaxation (3 atoms, 6,800 k-points, 5 steps): 9 s on 4 vCPUs (AMD EPYC)"}], "GGAs with dispersion forces": [{"method": "BEEF-vdW", "program": "VASP 6.6.1", "values": {"volume": 12.29, "a": 3.301, "c": 3.906}, "minus_measured": {"volume": 0.09, "a": 0.005, "c": 0.017}, "volume_above_measured_percent": 0.8}, {"method": "optB86b-vdW", "program": "VASP 6.6.1", "values": {"volume": 12.19, "a": 3.293, "c": 3.892}, "minus_measured": {"volume": -0.01, "a": -0.003, "c": 0.003}, "volume_above_measured_percent": -0.1}, {"method": "optB88-vdW", "program": "VASP 6.6.1", "values": {"volume": 12.3, "a": 3.3, "c": 3.912}, "minus_measured": {"volume": 0.1, "a": 0.004, "c": 0.023}, "volume_above_measured_percent": 0.8}, {"method": "PBE+D3", "program": "our DFT code", "values": {"volume": 11.98, "a": 3.271, "c": 3.877}, "minus_measured": {"volume": -0.22, "a": -0.025, "c": -0.012}, "volume_above_measured_percent": -1.8, "vCPU_hours": 0.022, "longest_run": "Our DFT code, PBE+D3 relaxation (3 atoms, 6,800 k-points, 5 steps): 9 s on 4 vCPUs (AMD EPYC)"}, {"method": "rev-vdW-DF2", "program": "VASP 6.6.1", "values": {"volume": 12.16, "a": 3.29, "c": 3.892}, "minus_measured": {"volume": -0.04, "a": -0.006, "c": 0.003}, "volume_above_measured_percent": -0.3}, {"method": "revPBE+D3", "program": "our DFT code", "values": {"volume": 11.89, "a": 3.261, "c": 3.873}, "minus_measured": {"volume": -0.31, "a": -0.035, "c": -0.016}, "volume_above_measured_percent": -2.5, "vCPU_hours": 0.021, "longest_run": "Our DFT code, revPBE+D3 relaxation (3 atoms, 6,800 k-points, 5 steps): 8 s on 4 vCPUs (AMD EPYC)"}, {"method": "rVV10", "program": "VASP 6.6.1", "values": {"volume": 12.44, "a": 3.308, "c": 3.936}, "minus_measured": {"volume": 0.24, "a": 0.012, "c": 0.047}, "volume_above_measured_percent": 2.0}, {"method": "vdW-DF-cx", "program": "VASP 6.6.1", "values": {"volume": 12.12, "a": 3.29, "c": 3.88}, "minus_measured": {"volume": -0.08, "a": -0.006, "c": -0.009}, "volume_above_measured_percent": -0.6}, {"method": "vdW-DF2", "program": "VASP 6.6.1", "values": {"volume": 12.82, "a": 3.336, "c": 3.989}, "minus_measured": {"volume": 0.62, "a": 0.04, "c": 0.1}, "volume_above_measured_percent": 5.1}, {"method": "vdW-DF3-opt2", "program": "VASP 6.6.1", "values": {"volume": 12.11, "a": 3.285, "c": 3.887}, "minus_measured": {"volume": -0.09, "a": -0.011, "c": -0.002}, "volume_above_measured_percent": -0.7}], "meta-GGAs": [{"method": "LAK", "program": "VASP 6.6.1", "values": {"volume": 12.48, "a": 3.321, "c": 3.921}, "minus_measured": {"volume": 0.28, "a": 0.025, "c": 0.032}, "volume_above_measured_percent": 2.3}, {"method": "MS2", "program": "VASP 6.6.1", "values": {"volume": 11.94, "a": 3.26, "c": 3.892}, "minus_measured": {"volume": -0.26, "a": -0.036, "c": 0.003}, "volume_above_measured_percent": -2.1}, {"method": "revTPSS", "program": "VASP 6.6.1", "values": {"volume": 12.03, "a": 3.281, "c": 3.873}, "minus_measured": {"volume": -0.17, "a": -0.015, "c": -0.016}, "volume_above_measured_percent": -1.3}, {"method": "r²SCAN", "program": "our DFT code", "values": {"volume": 12.29, "a": 3.302, "c": 3.904}, "minus_measured": {"volume": 0.09, "a": 0.006, "c": 0.015}, "volume_above_measured_percent": 0.7, "vCPU_hours": 0.033, "longest_run": "Our DFT code, r²SCAN relaxation (3 atoms, 6,800 k-points, 6 steps): 8 s on 4 vCPUs (AMD EPYC)"}, {"method": "r²SCAN", "program": "VASP 6.6.1", "values": {"volume": 12.3, "a": 3.304, "c": 3.901}, "minus_measured": {"volume": 0.1, "a": 0.008, "c": 0.012}, "volume_above_measured_percent": 0.8}, {"method": "r²SCAN+D3", "program": "our DFT code", "values": {"volume": 12.14, "a": 3.288, "c": 3.889}, "minus_measured": {"volume": -0.06, "a": -0.008, "c": 0.0}, "volume_above_measured_percent": -0.4, "vCPU_hours": 0.037, "longest_run": "Our DFT code, r²SCAN+D3 relaxation (3 atoms, 6,800 k-points, 7 steps): 10 s on 4 vCPUs (AMD EPYC)"}, {"method": "r²SCAN+D4", "program": "our DFT code", "values": {"volume": 12.17, "a": 3.293, "c": 3.888}, "minus_measured": {"volume": -0.03, "a": -0.003, "c": -0.001}, "volume_above_measured_percent": -0.2, "vCPU_hours": 0.032, "longest_run": "Our DFT code, r²SCAN+D4 relaxation (3 atoms, 6,800 k-points, 6 steps): 8 s on 4 vCPUs (AMD EPYC)"}, {"method": "r²SCAN+rVV10", "program": "our DFT code", "values": {"volume": 12.21, "a": 3.295, "c": 3.895}, "minus_measured": {"volume": 0.01, "a": -0.001, "c": 0.006}, "volume_above_measured_percent": 0.1, "vCPU_hours": 0.061, "longest_run": "Our DFT code, r²SCAN+rVV10 relaxation (3 atoms, 6,800 k-points, 6 steps): 8 s on 16 vCPUs (Intel Xeon)"}, {"method": "SCAN", "program": "VASP 6.6.1", "values": {"volume": 12.11, "a": 3.284, "c": 3.888}, "minus_measured": {"volume": -0.09, "a": -0.012, "c": -0.001}, "volume_above_measured_percent": -0.7}], "hybrid functionals": [{"method": "B3LYP", "program": "our DFT code", "values": {"volume": 12.48, "a": 3.316, "c": 3.932}, "minus_measured": {"volume": 0.28, "a": 0.02, "c": 0.043}, "volume_above_measured_percent": 2.3, "vCPU_hours": 0.97, "longest_run": "Our DFT code, B3LYP relaxation (3 atoms, 800 k-points, 6 steps): 3.5 min on 16 vCPUs (AMD EPYC)"}, {"method": "HSE06", "program": "our DFT code", "values": {"volume": 12.19, "a": 3.297, "c": 3.885}, "minus_measured": {"volume": -0.01, "a": 0.001, "c": -0.004}, "volume_above_measured_percent": 0.0, "vCPU_hours": 0.93, "longest_run": "Our DFT code, HSE06 relaxation (3 atoms, 800 k-points, 6 steps): 3.4 min on 16 vCPUs (AMD EPYC)"}, {"method": "HSE06+D3", "program": "our DFT code", "values": {"volume": 11.79, "a": 3.258, "c": 3.848}, "minus_measured": {"volume": -0.41, "a": -0.038, "c": -0.041}, "volume_above_measured_percent": -3.3, "vCPU_hours": 1.1, "longest_run": "Our DFT code, HSE06+D3 relaxation (3 atoms, 800 k-points, 6 steps): 3.7 min on 16 vCPUs (AMD EPYC)"}, {"method": "HSEsol", "program": "our DFT code", "values": {"volume": 11.99, "a": 3.279, "c": 3.861}, "minus_measured": {"volume": -0.21, "a": -0.017, "c": -0.028}, "volume_above_measured_percent": -1.7, "vCPU_hours": 0.63, "longest_run": "Our DFT code, HSEsol relaxation (3 atoms, 800 k-points, 6 steps): 2.2 min on 16 vCPUs (AMD EPYC)"}, {"method": "PBE0", "program": "our DFT code", "values": {"volume": 12.19, "a": 3.298, "c": 3.883}, "minus_measured": {"volume": -0.01, "a": 0.002, "c": -0.006}, "volume_above_measured_percent": 0.0, "vCPU_hours": 0.57, "longest_run": "Our DFT code, PBE0 relaxation (3 atoms, 800 k-points, 6 steps): 2.0 min on 16 vCPUs (Intel Xeon)"}, {"method": "r²SCAN0", "program": "our DFT code", "values": {"volume": 12.21, "a": 3.298, "c": 3.887}, "minus_measured": {"volume": 0.01, "a": 0.002, "c": -0.002}, "volume_above_measured_percent": 0.1, "vCPU_hours": 0.65, "longest_run": "Our DFT code, r²SCAN0 relaxation (3 atoms, 800 k-points, 6 steps): 2.3 min on 16 vCPUs (AMD EPYC)"}, {"method": "r²SCANh", "program": "our DFT code", "values": {"volume": 12.25, "a": 3.301, "c": 3.895}, "minus_measured": {"volume": 0.05, "a": 0.005, "c": 0.006}, "volume_above_measured_percent": 0.5, "vCPU_hours": 0.72, "longest_run": "Our DFT code, r²SCANh relaxation (3 atoms, 800 k-points, 5 steps): 2.6 min on 16 vCPUs (AMD EPYC)"}]}, "without_a_value": [{"methods": ["HSE06 in VASP"], "why": "Our set-up doesn't run it."}, {"methods": ["r²SCAN in ABINIT"], "why": "Our set-up doesn't run it."}, {"methods": ["r²SCAN-L in VASP"], "why": "Our set-up doesn't run it."}, {"methods": ["OFR2 in VASP"], "why": "Our set-up doesn't run it."}]}